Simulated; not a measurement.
{"formula": "Cs2TeI6", "space_group": "Fm-3m", "property": "cell", "units": {"volume": "Å³ per atom", "a": "Å"}, "notes": ["The measured volume is a single paper's, mostly at room temperature, and other papers' can differ from it by 1 or 2%.", "A calculated cell leaves out zero-point and thermal expansion, unless its method names them.", "The starting structure is a calculated one from the Materials Project, with 9 atoms in the primitive cell.", "A method without structure_from relaxed the crystal itself. Its time sums all of its runs on this crystal, with any search of magnetic orders. A method with structure_from starts from that ground state, whose runs its time leaves out, and so does one with relaxed_again_from, which then relaxes the crystal by its own method. Runs on elements and free atoms, which many crystals share, are mostly left out too. Machines differ, so like runs' times can differ severalfold. K-points are counted before symmetry."], "measured": [{"quantity": "volume", "value": 44.49, "conditions": "at an unlisted temperature", "source": "Manojlovic, Bulletin of the Institute of Nuclear Sciences Boris Kidrich 6, 149, 1956; COD 1534979"}, {"quantity": "a", "value": 11.7, "conditions": "at an unlisted temperature", "source": "Manojlovic, Bulletin of the Institute of Nuclear Sciences Boris Kidrich 6, 149, 1956; COD 1534979"}], "calculated": {"the local density approximation": [{"method": "LDA", "program": "our DFT code", "values": {"volume": 40.52, "a": 11.341}, "minus_measured": {"volume": -3.97, "a": -0.359}, "volume_above_measured_percent": -8.9, "vCPU_hours": 0.1, "longest_run": "Our DFT code, LDA relaxation (9 atoms, 5×5×5 k-mesh, 5 steps): 28 s on 4 vCPUs (Intel Xeon)"}], "GGAs": [{"method": "AM05", "program": "VASP 6.6.1", "values": {"volume": 47.55, "a": 11.963}, "minus_measured": {"volume": 3.06, "a": 0.263}, "volume_above_measured_percent": 6.9}, {"method": "BLYP", "program": "our DFT code", "values": {"volume": 56.05, "a": 12.637}, "minus_measured": {"volume": 11.56, "a": 0.937}, "volume_above_measured_percent": 26.0, "vCPU_hours": 0.11, "longest_run": "Our DFT code, BLYP relaxation (9 atoms, 3×3×3 k-mesh, 6 steps): 27 s on 4 vCPUs (Intel Xeon)"}, {"method": "PBE", "program": "VASP 6.6.1", "values": {"volume": 49.01, "a": 12.084}, "minus_measured": {"volume": 4.52, "a": 0.384}, "volume_above_measured_percent": 10.2}, {"method": "PBE", "program": "our DFT code", "values": {"volume": 49.13, "a": 12.093}, "minus_measured": {"volume": 4.64, "a": 0.393}, "volume_above_measured_percent": 10.4, "vCPU_hours": 0.1, "longest_run": "Our DFT code, PBE single point with band energies (9 atoms, 3×3×3 k-mesh, bands at 22 k-points): 26 s on 4 vCPUs (Intel Xeon)"}, {"method": "PBEsol", "program": "our DFT code", "values": {"volume": 43.37, "a": 11.601}, "minus_measured": {"volume": -1.12, "a": -0.099}, "volume_above_measured_percent": -2.5, "vCPU_hours": 0.1, "longest_run": "Our DFT code, PBEsol relaxation (9 atoms, 5×5×5 k-mesh, 5 steps): 31 s on 4 vCPUs (Intel Xeon)"}, {"method": "PBEsol", "program": "VASP 6.6.1", "values": {"volume": 43.42, "a": 11.605}, "minus_measured": {"volume": -1.07, "a": -0.095}, "volume_above_measured_percent": -2.4}, {"method": "revPBE", "program": "our DFT code", "values": {"volume": 56.7, "a": 12.685}, "minus_measured": {"volume": 12.21, "a": 0.985}, "volume_above_measured_percent": 27.4, "vCPU_hours": 0.12, "longest_run": "Our DFT code, revPBE relaxation (9 atoms, 3×3×3 k-mesh, 6 steps): 30 s on 4 vCPUs (Intel Xeon)"}, {"method": "RPBE", "program": "our DFT code", "values": {"volume": 57.9, "a": 12.774}, "minus_measured": {"volume": 13.41, "a": 1.074}, "volume_above_measured_percent": 30.2, "vCPU_hours": 0.12, "longest_run": "Our DFT code, RPBE relaxation (9 atoms, 3×3×3 k-mesh, 6 steps): 31 s on 4 vCPUs (Intel Xeon)"}], "GGAs with dispersion forces": [{"method": "BEEF-vdW", "program": "VASP 6.6.1", "values": {"volume": 51.05, "a": 12.249}, "minus_measured": {"volume": 6.56, "a": 0.549}, "volume_above_measured_percent": 14.7}, {"method": "optB86b-vdW", "program": "VASP 6.6.1", "values": {"volume": 44.08, "a": 11.664}, "minus_measured": {"volume": -0.41, "a": -0.036}, "volume_above_measured_percent": -0.9}, {"method": "optB88-vdW", "program": "VASP 6.6.1", "values": {"volume": 44.85, "a": 11.732}, "minus_measured": {"volume": 0.36, "a": 0.032}, "volume_above_measured_percent": 0.8}, {"method": "PBE+D3", "program": "our DFT code", "values": {"volume": 44.39, "a": 11.691}, "minus_measured": {"volume": -0.1, "a": -0.009}, "volume_above_measured_percent": -0.2, "vCPU_hours": 0.1, "longest_run": "Our DFT code, PBE+D3 relaxation (9 atoms, 5×5×5 k-mesh, 5 steps): 31 s on 4 vCPUs (Intel Xeon)"}, {"method": "rev-vdW-DF2", "program": "VASP 6.6.1", "values": {"volume": 44.29, "a": 11.683}, "minus_measured": {"volume": -0.2, "a": -0.017}, "volume_above_measured_percent": -0.4}, {"method": "revPBE+D3", "program": "our DFT code", "values": {"volume": 45.01, "a": 11.746}, "minus_measured": {"volume": 0.52, "a": 0.046}, "volume_above_measured_percent": 1.2, "vCPU_hours": 0.1, "longest_run": "Our DFT code, revPBE+D3 relaxation (9 atoms, 5×5×5 k-mesh, 5 steps): 32 s on 4 vCPUs (Intel Xeon)"}, {"method": "rVV10", "program": "VASP 6.6.1", "values": {"volume": 44.82, "a": 11.729}, "minus_measured": {"volume": 0.33, "a": 0.029}, "volume_above_measured_percent": 0.7}, {"method": "vdW-DF-cx", "program": "VASP 6.6.1", "values": {"volume": 43.6, "a": 11.621}, "minus_measured": {"volume": -0.89, "a": -0.079}, "volume_above_measured_percent": -2.0}, {"method": "vdW-DF2", "program": "VASP 6.6.1", "values": {"volume": 49.7, "a": 12.14}, "minus_measured": {"volume": 5.21, "a": 0.44}, "volume_above_measured_percent": 11.7}, {"method": "vdW-DF3-opt2", "program": "VASP 6.6.1", "values": {"volume": 43.58, "a": 11.62}, "minus_measured": {"volume": -0.91, "a": -0.08}, "volume_above_measured_percent": -2.0}], "meta-GGAs": [{"method": "LAK", "program": "VASP 6.6.1", "values": {"volume": 47.25, "a": 11.937}, "minus_measured": {"volume": 2.76, "a": 0.237}, "volume_above_measured_percent": 6.2}, {"method": "MS2", "program": "VASP 6.6.1", "values": {"volume": 46.51, "a": 11.874}, "minus_measured": {"volume": 2.02, "a": 0.174}, "volume_above_measured_percent": 4.5}, {"method": "revTPSS", "program": "VASP 6.6.1", "values": {"volume": 46.86, "a": 11.904}, "minus_measured": {"volume": 2.37, "a": 0.204}, "volume_above_measured_percent": 5.3}, {"method": "r²SCAN", "program": "our DFT code", "values": {"volume": 46.86, "a": 11.904}, "minus_measured": {"volume": 2.37, "a": 0.204}, "volume_above_measured_percent": 5.3, "vCPU_hours": 0.12, "longest_run": "Our DFT code, r²SCAN single point with band energies (9 atoms, 3×3×3 k-mesh, bands at 22 k-points): 28 s on 4 vCPUs (Intel Xeon)"}, {"method": "r²SCAN", "program": "VASP 6.6.1", "values": {"volume": 46.77, "a": 11.897}, "minus_measured": {"volume": 2.28, "a": 0.197}, "volume_above_measured_percent": 5.1}, {"method": "r²SCAN", "program": "ABINIT 10.8.3", "values": {"volume": 46.85, "a": 11.903}, "minus_measured": {"volume": 2.36, "a": 0.203}, "volume_above_measured_percent": 5.3}, {"method": "r²SCAN+D3", "program": "our DFT code", "values": {"volume": 45.05, "a": 11.749}, "minus_measured": {"volume": 0.56, "a": 0.049}, "volume_above_measured_percent": 1.3, "vCPU_hours": 0.12, "longest_run": "Our DFT code, r²SCAN+D3 relaxation (9 atoms, 3×3×3 k-mesh, 5 steps): 26 s on 4 vCPUs (Intel Xeon)"}, {"method": "r²SCAN+D4", "program": "our DFT code", "values": {"volume": 45.58, "a": 11.795}, "minus_measured": {"volume": 1.09, "a": 0.095}, "volume_above_measured_percent": 2.5, "vCPU_hours": 0.11, "longest_run": "Our DFT code, r²SCAN+D4 single point with band energies (9 atoms, 3×3×3 k-mesh, bands at 22 k-points): 30 s on 4 vCPUs (Intel Xeon)"}, {"method": "r²SCAN+rVV10", "program": "our DFT code", "values": {"volume": 44.3, "a": 11.683}, "minus_measured": {"volume": -0.19, "a": -0.017}, "volume_above_measured_percent": -0.4, "vCPU_hours": 0.15, "longest_run": "Our DFT code, r²SCAN+rVV10 relaxation (9 atoms, 3×3×3 k-mesh, 6 steps): 32 s on 4 vCPUs (Intel Xeon)"}, {"method": "r²SCAN-L", "program": "VASP 6.6.1", "values": {"volume": 46.28, "a": 11.855}, "minus_measured": {"volume": 1.79, "a": 0.155}, "volume_above_measured_percent": 4.0}, {"method": "SCAN", "program": "VASP 6.6.1", "values": {"volume": 45.98, "a": 11.829}, "minus_measured": {"volume": 1.49, "a": 0.129}, "volume_above_measured_percent": 3.3}], "hybrid functionals": [{"method": "B3LYP", "program": "our DFT code", "values": {"volume": 52.88, "a": 12.393}, "minus_measured": {"volume": 8.39, "a": 0.693}, "volume_above_measured_percent": 18.9, "vCPU_hours": 0.62, "longest_run": "Our DFT code, B3LYP relaxation (9 atoms, 16 k-points, 5 steps): 47 s on 16 vCPUs (Intel Xeon)"}, {"method": "HSE06", "program": "our DFT code", "values": {"volume": 47.85, "a": 11.987}, "minus_measured": {"volume": 3.36, "a": 0.287}, "volume_above_measured_percent": 7.5, "vCPU_hours": 0.47, "longest_run": "Our DFT code, HSE06 relaxation (9 atoms, 16 k-points, 5 steps): 45 s on 16 vCPUs (Intel Xeon)"}, {"method": "HSE06", "program": "VASP 6.6.1", "values": {"volume": 48.05, "a": 12.004}, "minus_measured": {"volume": 3.56, "a": 0.304}, "volume_above_measured_percent": 8.0}, {"method": "HSE06+D3", "program": "our DFT code", "values": {"volume": 42.15, "a": 11.491}, "minus_measured": {"volume": -2.34, "a": -0.209}, "volume_above_measured_percent": -5.3, "vCPU_hours": 0.49, "longest_run": "Our DFT code, HSE06+D3 relaxation (9 atoms, 16 k-points, 5 steps): 59 s on 16 vCPUs (Intel Xeon)"}, {"method": "HSEsol", "program": "our DFT code", "values": {"volume": 43.77, "a": 11.636}, "minus_measured": {"volume": -0.72, "a": -0.064}, "volume_above_measured_percent": -1.6, "vCPU_hours": 0.7, "longest_run": "Our DFT code, HSEsol relaxation (9 atoms, 16 k-points, 5 steps): 90 s on 16 vCPUs (AMD EPYC)"}, {"method": "PBE0", "program": "our DFT code", "values": {"volume": 47.64, "a": 11.97}, "minus_measured": {"volume": 3.15, "a": 0.27}, "volume_above_measured_percent": 7.1, "vCPU_hours": 0.51, "longest_run": "Our DFT code, PBE0 single point with band energies (9 atoms, 3×3×3 k-mesh, bands at 2 k-points): 52 s on 16 vCPUs (Intel Xeon)"}, {"method": "r²SCAN0", "program": "our DFT code", "values": {"volume": 46.29, "a": 11.856}, "minus_measured": {"volume": 1.8, "a": 0.156}, "volume_above_measured_percent": 4.0, "vCPU_hours": 0.79, "longest_run": "Our DFT code, r²SCAN0 relaxation (9 atoms, 16 k-points, 4 steps): 2.2 min on 16 vCPUs (Intel Xeon)"}, {"method": "r²SCANh", "program": "our DFT code", "values": {"volume": 46.37, "a": 11.863}, "minus_measured": {"volume": 1.88, "a": 0.163}, "volume_above_measured_percent": 4.2, "vCPU_hours": 0.49, "longest_run": "Our DFT code, r²SCANh single point with band energies (9 atoms, 3×3×3 k-mesh, bands at 2 k-points): 46 s on 16 vCPUs (Intel Xeon)"}]}, "without_a_value": [{"methods": ["OFR2 in VASP"], "why": "Our set-up doesn't run it."}]}